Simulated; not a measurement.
{"formula": "Pt", "space_group": "Fm-3m", "property": "cell", "units": {"volume": "Å³ per atom", "a": "Å"}, "notes": ["The measured volume is a single paper's, mostly at room temperature, and other papers' can differ from it by 1 or 2%.", "A calculated cell leaves out zero-point and thermal expansion, unless its method names them.", "The starting structure is a measured one from the Crystallography Open Database, with 1 atom in the primitive cell.", "Each ground state has the lowest of a few collinear magnetic orders, which needn't be the real crystal's.", "A method without structure_from relaxed the crystal itself. Its time sums all of its runs on this crystal, with any search of magnetic orders. A method with structure_from starts from that ground state, whose runs its time leaves out, and so does one with relaxed_again_from, which then relaxes the crystal by its own method. Runs on elements and free atoms, which many crystals share, are mostly left out too. Machines differ, so like runs' times can differ severalfold. K-points are counted before symmetry."], "measured": [{"quantity": "volume", "value": 15.08, "conditions": "at an unlisted temperature", "source": "Ochi et al., Inorganic Chemistry, 2013; COD 4334349"}, {"quantity": "a", "value": 3.922, "conditions": "at an unlisted temperature", "source": "Ochi et al., Inorganic Chemistry, 2013; COD 4334349"}], "calculated": {"the local density approximation": [{"method": "LDA", "program": "our DFT code", "values": {"volume": 14.76, "a": 3.894}, "minus_measured": {"volume": -0.32, "a": -0.028}, "volume_above_measured_percent": -2.1, "magnetic_order": "none", "vCPU_hours": 0.026, "longest_run": "Our DFT code, LDA single point (2 atoms, 2,048 k-points, spin-polarised, light settings): 5 s on 4 vCPUs (Intel Xeon)"}], "GGAs": [{"method": "AM05", "program": "VASP 6.6.1", "values": {"volume": 14.93, "a": 3.908}, "minus_measured": {"volume": -0.15, "a": -0.014}, "volume_above_measured_percent": -1.0, "magnetic_order": "none"}, {"method": "BLYP", "program": "our DFT code", "values": {"volume": 16.63, "a": 4.052}, "minus_measured": {"volume": 1.55, "a": 0.13}, "volume_above_measured_percent": 10.3, "magnetic_order": "none", "vCPU_hours": 0.024, "longest_run": "Our DFT code, BLYP single point (2 atoms, 1,728 k-points, spin-polarised, light settings): 5 s on 4 vCPUs (AMD EPYC)"}, {"method": "PBE", "program": "our DFT code", "values": {"volume": 15.64, "a": 3.97}, "minus_measured": {"volume": 0.56, "a": 0.048}, "volume_above_measured_percent": 3.7, "magnetic_order": "none", "vCPU_hours": 0.022, "longest_run": "Our DFT code, PBE single point (2 atoms, 1,728 k-points, spin-polarised, light settings): 4 s on 4 vCPUs (AMD EPYC)"}, {"method": "PBEsol", "program": "our DFT code", "values": {"volume": 15.04, "a": 3.918}, "minus_measured": {"volume": -0.04, "a": -0.004}, "volume_above_measured_percent": -0.3, "magnetic_order": "none", "vCPU_hours": 0.021, "longest_run": "Our DFT code, PBEsol single point (2 atoms, 2,048 k-points, spin-polarised, light settings): 4 s on 4 vCPUs (AMD EPYC)"}, {"method": "revPBE", "program": "our DFT code", "values": {"volume": 15.83, "a": 3.986}, "minus_measured": {"volume": 0.75, "a": 0.064}, "volume_above_measured_percent": 5.0, "magnetic_order": "none", "vCPU_hours": 0.021, "longest_run": "Our DFT code, revPBE single point (2 atoms, 1,728 k-points, spin-polarised, light settings): 4 s on 4 vCPUs (AMD EPYC)"}, {"method": "RPBE", "program": "our DFT code", "values": {"volume": 15.91, "a": 3.993}, "minus_measured": {"volume": 0.83, "a": 0.071}, "volume_above_measured_percent": 5.5, "magnetic_order": "none", "vCPU_hours": 0.021, "longest_run": "Our DFT code, RPBE relaxation (1 atom, 23×23×23 k-mesh, 4 steps): 4 s on 4 vCPUs (AMD EPYC)"}, {"method": "PBEsol, at 300 K with vibrations, on the crystal relaxed again in that", "program": "Our DFT code; the learned potential PET-OMAD; the learned potential PET-MAD; the learned potential PET-OMat", "relaxed_again_from": "r²SCAN", "calculation": "quasi-harmonic phonons", "notes": ["Learned potentials only chose its wavevectors and screened its stability."], "values": {"volume": 15.16}, "details": {"volume": "and 15.04 without them"}, "minus_measured": {"volume": 0.08}, "vCPU_hours": 0.38, "longest_run": "Our DFT code, PBEsol single point (6 atoms, 288 k-points, 537 eV cutoff): 16 s on 4 vCPUs (Intel Xeon)"}], "GGAs with dispersion forces": [{"method": "BEEF-vdW", "program": "VASP 6.6.1", "values": {"volume": 15.98, "a": 3.998}, "minus_measured": {"volume": 0.9, "a": 0.076}, "volume_above_measured_percent": 5.9, "magnetic_order": "ferromagnetic, undecided"}, {"method": "optB86b-vdW", "program": "VASP 6.6.1", "values": {"volume": 15.37, "a": 3.947}, "minus_measured": {"volume": 0.29, "a": 0.025}, "volume_above_measured_percent": 1.9, "magnetic_order": "none"}, {"method": "optB88-vdW", "program": "VASP 6.6.1", "values": {"volume": 15.73, "a": 3.978}, "minus_measured": {"volume": 0.65, "a": 0.056}, "volume_above_measured_percent": 4.3, "magnetic_order": "none"}, {"method": "PBE+D3", "program": "our DFT code", "values": {"volume": 15.16, "a": 3.928}, "minus_measured": {"volume": 0.08, "a": 0.006}, "volume_above_measured_percent": 0.5, "magnetic_order": "none", "vCPU_hours": 0.023, "longest_run": "Our DFT code, PBE+D3 single point (2 atoms, 1,728 k-points, spin-polarised, light settings): 4 s on 4 vCPUs (AMD EPYC)"}, {"method": "rev-vdW-DF2", "program": "VASP 6.6.1", "values": {"volume": 15.41, "a": 3.95}, "minus_measured": {"volume": 0.33, "a": 0.028}, "volume_above_measured_percent": 2.2, "magnetic_order": "none"}, {"method": "revPBE+D3", "program": "our DFT code", "values": {"volume": 14.9, "a": 3.906}, "minus_measured": {"volume": -0.18, "a": -0.016}, "volume_above_measured_percent": -1.2, "magnetic_order": "none", "vCPU_hours": 0.022, "longest_run": "Our DFT code, revPBE+D3 single point (2 atoms, 2,048 k-points, spin-polarised, light settings): 4 s on 4 vCPUs (AMD EPYC)"}, {"method": "rVV10", "program": "VASP 6.6.1", "values": {"volume": 16.22, "a": 4.018}, "minus_measured": {"volume": 1.14, "a": 0.096}, "volume_above_measured_percent": 7.5, "magnetic_order": "none"}, {"method": "vdW-DF-cx", "program": "VASP 6.6.1", "values": {"volume": 15.14, "a": 3.927}, "minus_measured": {"volume": 0.06, "a": 0.005}, "volume_above_measured_percent": 0.4, "magnetic_order": "none"}, {"method": "vdW-DF2", "program": "VASP 6.6.1", "values": {"volume": 17.39, "a": 4.113}, "minus_measured": {"volume": 2.31, "a": 0.191}, "volume_above_measured_percent": 15.3, "magnetic_order": "none"}, {"method": "vdW-DF3-opt2", "program": "VASP 6.6.1", "values": {"volume": 15.37, "a": 3.946}, "minus_measured": {"volume": 0.29, "a": 0.024}, "volume_above_measured_percent": 1.9, "magnetic_order": "none"}], "meta-GGAs": [{"method": "LAK", "program": "VASP 6.6.1", "values": {"volume": 16.17, "a": 4.014}, "minus_measured": {"volume": 1.09, "a": 0.092}, "volume_above_measured_percent": 7.2, "magnetic_order": "ferromagnetic"}, {"method": "MS2", "program": "VASP 6.6.1", "values": {"volume": 14.91, "a": 3.907}, "minus_measured": {"volume": -0.17, "a": -0.015}, "volume_above_measured_percent": -1.1, "magnetic_order": "none"}, {"method": "OFR2", "program": "VASP 6.6.1", "values": {"volume": 15.1, "a": 3.923}, "minus_measured": {"volume": 0.02, "a": 0.001}, "volume_above_measured_percent": 0.1, "magnetic_order": "none"}, {"method": "revTPSS", "program": "VASP 6.6.1", "values": {"volume": 15.01, "a": 3.915}, "minus_measured": {"volume": -0.07, "a": -0.007}, "volume_above_measured_percent": -0.5, "magnetic_order": "none"}, {"method": "r²SCAN", "program": "our DFT code", "values": {"volume": 15.29, "a": 3.94}, "minus_measured": {"volume": 0.21, "a": 0.018}, "volume_above_measured_percent": 1.4, "magnetic_order": "none", "vCPU_hours": 0.056, "longest_run": "Our DFT code, r²SCAN single point (2 atoms, 1,728 k-points, spin-polarised, light settings): 12 s on 4 vCPUs (Intel Xeon)"}, {"method": "r²SCAN", "program": "VASP 6.6.1", "values": {"volume": 15.29, "a": 3.94}, "minus_measured": {"volume": 0.21, "a": 0.018}, "volume_above_measured_percent": 1.4, "magnetic_order": "none"}, {"method": "r²SCAN+D3", "program": "our DFT code", "values": {"volume": 15.08, "a": 3.922}, "minus_measured": {"volume": 0.0, "a": 0.0}, "volume_above_measured_percent": 0.0, "magnetic_order": "none", "vCPU_hours": 0.044, "longest_run": "Our DFT code, r²SCAN+D3 single point (2 atoms, 2,048 k-points, spin-polarised, light settings): 8 s on 4 vCPUs (AMD EPYC)"}, {"method": "r²SCAN+D4", "program": "our DFT code", "values": {"volume": 15.17, "a": 3.93}, "minus_measured": {"volume": 0.09, "a": 0.008}, "volume_above_measured_percent": 0.6, "magnetic_order": "none", "vCPU_hours": 0.047, "longest_run": "Our DFT code, r²SCAN+D4 single point (2 atoms, 1,728 k-points, spin-polarised, light settings): 10 s on 4 vCPUs (AMD EPYC)"}, {"method": "r²SCAN+rVV10", "program": "our DFT code", "values": {"volume": 15.12, "a": 3.925}, "minus_measured": {"volume": 0.04, "a": 0.003}, "volume_above_measured_percent": 0.2, "magnetic_order": "none", "vCPU_hours": 0.054, "longest_run": "Our DFT code, r²SCAN+rVV10 single point (2 atoms, 2,048 k-points, spin-polarised, light settings): 10 s on 4 vCPUs (Intel Xeon)"}, {"method": "SCAN", "program": "VASP 6.6.1", "values": {"volume": 14.98, "a": 3.913}, "minus_measured": {"volume": -0.1, "a": -0.009}, "volume_above_measured_percent": -0.7, "magnetic_order": "ferromagnetic, undecided"}, {"method": "r²SCAN, at 300 K with vibrations", "program": "Our DFT code; the learned potential PET-OMAD; the learned potential PET-MAD; the learned potential PET-OMat", "structure_from": "r²SCAN", "calculation": "quasi-harmonic phonons", "notes": ["Learned potentials only chose its wavevectors and screened its stability."], "values": {"volume": 15.43}, "details": {"volume": "and 15.29 without them"}, "minus_measured": {"volume": 0.35}, "vCPU_hours": 0.94, "longest_run": "Our DFT code, r²SCAN single point (6 atoms, 288 k-points): 54 s on 4 vCPUs (AMD EPYC)"}], "hybrid functionals": [{"method": "B3LYP", "program": "our DFT code", "values": {"volume": 16.11, "a": 4.009}, "minus_measured": {"volume": 1.03, "a": 0.087}, "volume_above_measured_percent": 6.8, "magnetic_order": "ferromagnetic", "vCPU_hours": 2.0, "longest_run": "Our DFT code, B3LYP relaxation (1 atom, 14×14×14 k-mesh, spin-polarised, 5 steps): 2.7 min on 16 vCPUs (AMD EPYC)"}, {"method": "HSE06", "program": "our DFT code", "values": {"volume": 15.22, "a": 3.934}, "minus_measured": {"volume": 0.14, "a": 0.012}, "volume_above_measured_percent": 0.9, "magnetic_order": "ferromagnetic", "vCPU_hours": 1.1, "longest_run": "Our DFT code, HSE06 relaxation (1 atom, 14×14×14 k-mesh, spin-polarised, 4 steps): 2.5 min on 16 vCPUs (Intel Xeon)"}, {"method": "HSE06+D3", "program": "our DFT code", "values": {"volume": 14.63, "a": 3.883}, "minus_measured": {"volume": -0.45, "a": -0.039}, "volume_above_measured_percent": -3.0, "magnetic_order": "ferromagnetic", "vCPU_hours": 1.4, "longest_run": "Our DFT code, HSE06+D3 relaxation (1 atom, 14×14×14 k-mesh, spin-polarised, 5 steps): 2.3 min on 16 vCPUs (AMD EPYC)"}, {"method": "HSEsol", "program": "our DFT code", "values": {"volume": 14.88, "a": 3.904}, "minus_measured": {"volume": -0.2, "a": -0.018}, "volume_above_measured_percent": -1.4, "magnetic_order": "ferromagnetic", "vCPU_hours": 2.3, "longest_run": "Our DFT code, HSEsol relaxation (1 atom, 14×14×14 k-mesh, spin-polarised, 5 steps): 4.5 min on 16 vCPUs (Intel Xeon)"}, {"method": "PBE0", "program": "our DFT code", "values": {"volume": 15.24, "a": 3.936}, "minus_measured": {"volume": 0.16, "a": 0.014}, "volume_above_measured_percent": 1.1, "magnetic_order": "ferromagnetic", "vCPU_hours": 2.5, "longest_run": "Our DFT code, PBE0 relaxation (1 atom, 14×14×14 k-mesh, spin-polarised, 4 steps): 5.0 min on 16 vCPUs (Intel Xeon)"}, {"method": "r²SCANh", "program": "our DFT code", "values": {"volume": 15.24, "a": 3.935}, "minus_measured": {"volume": 0.16, "a": 0.013}, "volume_above_measured_percent": 1.0, "magnetic_order": "ferromagnetic", "vCPU_hours": 1.3, "longest_run": "Our DFT code, r²SCANh relaxation (1 atom, 14×14×14 k-mesh, spin-polarised, 4 steps): 2.4 min on 16 vCPUs (AMD EPYC)"}]}, "without_a_value": [{"methods": ["r²SCAN0 in our DFT code"], "why": "It gave no result. The electrons lost their state as the crystal relaxed in r²SCAN0."}, {"methods": ["AFQMC on the volume, on r²SCAN in our DFT code"], "why": "Our set-up doesn't run it: As it's set up here, AFQMC walks closed shells at one k-point, so it takes only an insulator without moments, and this crystal isn't one."}]}